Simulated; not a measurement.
{"formula": "BaBr2", "space_group": "Pnma", "property": "formation and cohesive energy", "units": {"formation energy": "eV per atom", "cohesive energy": "eV per atom"}, "notes": ["A measured enthalpy of formation is usually for about 298 K, and from the elements in their standard states. It includes zero-point motion and the heat that the compound and its elements take up from 0 K, which a calculated formation energy leaves out.", "The measured volume is a single paper's, mostly at room temperature, and other papers' can differ from it by 1 or 2%.", "The starting structure is a measured one from the Crystallography Open Database, with 12 atoms in the primitive cell.", "A method without structure_from relaxed the crystal itself. Its time sums all of its runs on this crystal, with any search of magnetic orders. A method with structure_from starts from that ground state, whose runs its time leaves out, and so does one with relaxed_again_from, which then relaxes the crystal by its own method. Runs on elements and free atoms, which many crystals share, are mostly left out too. Machines differ, so like runs' times can differ severalfold. K-points are counted before symmetry."], "measured": [{"quantity": "enthalpy of formation", "value": -2.618, "conditions": "at 298 K, taken here to be of the form with space group Pnma", "source": "assessed in the NIST-JANAF Thermochemical Tables", "remark": "Measured enthalpies take bromine as liquid, and the calculation as solid."}, {"quantity": "cohesive energy", "value": 4.03, "conditions": "as an enthalpy, which we made from the first enthalpy of formation above and the elements' measured enthalpies of atomisation at 298 K", "source": "for the elements, McBride et al., NASA Glenn Coefficients for Calculating Thermodynamic Properties of Individual Species, 2002; Cox et al., CODATA Key Values for Thermodynamics, 1989", "remark": "Vibrations, and the free atoms' spin–orbit coupling, usually put such a value below the cohesive energy that is calculated without them, most of all with light or with heavy elements."}], "calculated": {"learned potentials": [{"method": "MACE-MPA-0 (a learned potential that was trained on PBE), at its own relaxed structure and not DFT's", "program": "UPET 0.3.1; MACE 0.3.16; ASE 3.30", "values": {"formation energy": -2.217}, "minus_measured": {"formation energy": 0.401}, "vCPU_hours": 0.3, "longest_run": "The learned potentials MACE-MPA-0, PET-MAD, PET-OMat and PET-OMATPES, relaxation in each (30 atoms): 37 s on 4 vCPUs (AMD EPYC)", "time_is_shared_with": ["PET-MAD", "PET-OMATPES", "PET-OMat"]}, {"method": "PET-MAD (a learned potential that was trained on r²SCAN), at its own relaxed structure and not DFT's", "program": "UPET 0.3.1; MACE 0.3.16; ASE 3.30", "values": {"formation energy": -2.563}, "minus_measured": {"formation energy": 0.055}, "vCPU_hours": 0.3, "longest_run": "The learned potentials MACE-MPA-0, PET-MAD, PET-OMat and PET-OMATPES, relaxation in each (30 atoms): 37 s on 4 vCPUs (AMD EPYC)", "time_is_shared_with": ["PET-OMATPES", "PET-OMat", "MACE-MPA-0"]}, {"method": "PET-OMat (a learned potential that was trained on PBE), at its own relaxed structure and not DFT's", "program": "UPET 0.3.1; MACE 0.3.16; ASE 3.30", "values": {"formation energy": -2.228}, "minus_measured": {"formation energy": 0.39}, "vCPU_hours": 0.3, "longest_run": "The learned potentials MACE-MPA-0, PET-MAD, PET-OMat and PET-OMATPES, relaxation in each (30 atoms): 37 s on 4 vCPUs (AMD EPYC)", "time_is_shared_with": ["PET-MAD", "PET-OMATPES", "MACE-MPA-0"]}, {"method": "PET-OMATPES (a learned potential that was trained on r²SCAN), at its own relaxed structure and not DFT's", "program": "UPET 0.3.1; MACE 0.3.16; ASE 3.30", "values": {"formation energy": -2.591}, "minus_measured": {"formation energy": 0.027}, "vCPU_hours": 0.3, "longest_run": "The learned potentials MACE-MPA-0, PET-MAD, PET-OMat and PET-OMATPES, relaxation in each (30 atoms): 37 s on 4 vCPUs (AMD EPYC)", "time_is_shared_with": ["PET-MAD", "PET-OMat", "MACE-MPA-0"]}], "the local density approximation": [{"method": "LDA", "program": "our DFT code", "notes": ["Its PAW files were made for PBE, and in tests two programs' LDA formation energies typically differed by 0.01 eV per atom, and by 0.02 in oxides."], "values": {"formation energy": -2.28}, "minus_measured": {"formation energy": 0.338}, "volume_above_measured_percent": -8.0, "vCPU_hours": 0.064, "longest_run": "Our DFT code, LDA relaxation (12 atoms, 24 k-points, 6 steps): 18 s on 4 vCPUs (AMD EPYC)"}], "GGAs": [{"method": "AM05", "program": "VASP 6.6.1", "values": {"formation energy": -2.208}, "minus_measured": {"formation energy": 0.41}, "volume_above_measured_percent": 0.4}, {"method": "BLYP", "program": "our DFT code", "values": {"formation energy": -2.318}, "minus_measured": {"formation energy": 0.3}, "volume_above_measured_percent": 13.8, "vCPU_hours": 0.092, "longest_run": "Our DFT code, BLYP relaxation (12 atoms, 24 k-points, 7 steps): 23 s on 4 vCPUs (AMD EPYC)"}, {"method": "PBE", "program": "VASP 6.6.1", "values": {"formation energy": -2.245}, "minus_measured": {"formation energy": 0.373}, "volume_above_measured_percent": 4.6}, {"method": "PBE", "program": "our DFT code", "values": {"formation energy": -2.245}, "minus_measured": {"formation energy": 0.373}, "volume_above_measured_percent": 4.6, "vCPU_hours": 0.074, "longest_run": "Our DFT code, PBE single point with band energies (12 atoms, 24 k-points, bands at 52 k-points): 10 s on 4 vCPUs (AMD EPYC)"}, {"method": "PBEsol", "program": "our DFT code", "values": {"formation energy": -2.251}, "minus_measured": {"formation energy": 0.367}, "volume_above_measured_percent": -3.4, "vCPU_hours": 0.042, "longest_run": "Our DFT code, PBEsol single point with band energies (12 atoms, 45 k-points, bands at 54 k-points): 12 s on 4 vCPUs (AMD EPYC)"}, {"method": "PBEsol", "program": "VASP 6.6.1", "values": {"formation energy": -2.251}, "minus_measured": {"formation energy": 0.367}, "volume_above_measured_percent": -3.4}, {"method": "revPBE", "program": "our DFT code", "values": {"formation energy": -2.206}, "minus_measured": {"formation energy": 0.412}, "volume_above_measured_percent": 12.6, "vCPU_hours": 0.087, "longest_run": "Our DFT code, revPBE relaxation (12 atoms, 24 k-points, 7 steps): 18 s on 4 vCPUs (AMD EPYC)"}, {"method": "RPBE", "program": "our DFT code", "values": {"formation energy": -2.203}, "minus_measured": {"formation energy": 0.415}, "volume_above_measured_percent": 15.5, "vCPU_hours": 0.12, "longest_run": "Our DFT code, RPBE relaxation (12 atoms, 24 k-points, 7 steps): 24 s on 4 vCPUs (AMD EPYC)"}], "GGAs with dispersion forces": [{"method": "BEEF-vdW", "program": "VASP 6.6.1", "values": {"formation energy": -2.329}, "minus_measured": {"formation energy": 0.289}, "volume_above_measured_percent": 7.4}, {"method": "optB86b-vdW", "program": "VASP 6.6.1", "values": {"formation energy": -2.326}, "minus_measured": {"formation energy": 0.292}, "volume_above_measured_percent": -1.5}, {"method": "optB88-vdW", "program": "VASP 6.6.1", "values": {"formation energy": -2.367}, "minus_measured": {"formation energy": 0.251}, "volume_above_measured_percent": 0.1}, {"method": "PBE+D3", "program": "our DFT code", "values": {"formation energy": -2.302}, "minus_measured": {"formation energy": 0.316}, "volume_above_measured_percent": -0.8, "vCPU_hours": 0.044, "longest_run": "Our DFT code, PBE+D3 relaxation (12 atoms, 24 k-points, 5 steps): 12 s on 4 vCPUs (AMD EPYC)"}, {"method": "rev-vdW-DF2", "program": "VASP 6.6.1", "values": {"formation energy": -2.317}, "minus_measured": {"formation energy": 0.301}, "volume_above_measured_percent": -1.0}, {"method": "revPBE+D3", "program": "our DFT code", "values": {"formation energy": -2.324}, "minus_measured": {"formation energy": 0.294}, "volume_above_measured_percent": -0.2, "vCPU_hours": 0.047, "longest_run": "Our DFT code, revPBE+D3 relaxation (12 atoms, 24 k-points, 5 steps): 12 s on 4 vCPUs (AMD EPYC)"}, {"method": "rVV10", "program": "VASP 6.6.1", "values": {"formation energy": -2.296}, "minus_measured": {"formation energy": 0.322}, "volume_above_measured_percent": 1.2}, {"method": "vdW-DF-cx", "program": "VASP 6.6.1", "values": {"formation energy": -2.311}, "minus_measured": {"formation energy": 0.307}, "volume_above_measured_percent": -2.8}, {"method": "vdW-DF2", "program": "VASP 6.6.1", "values": {"formation energy": -2.394}, "minus_measured": {"formation energy": 0.224}, "volume_above_measured_percent": 9.1}, {"method": "vdW-DF3-opt2", "program": "VASP 6.6.1", "values": {"formation energy": -2.316}, "minus_measured": {"formation energy": 0.302}, "volume_above_measured_percent": -2.0}, {"method": "BEEF-vdW, with its ensemble's spread", "program": "VASP 6.6.1", "relaxed_again_from": "r²SCAN+rVV10", "uncertainty_of_the_calculation": {"formation energy": 0.15}, "values": {"formation energy": -2.329}, "minus_measured": {"formation energy": 0.289}}], "meta-GGAs": [{"method": "LAK", "program": "VASP 6.6.1", "values": {"formation energy": -2.53}, "minus_measured": {"formation energy": 0.088}, "volume_above_measured_percent": 4.3}, {"method": "MS2", "program": "VASP 6.6.1", "values": {"formation energy": -2.378}, "minus_measured": {"formation energy": 0.24}, "volume_above_measured_percent": 1.3}, {"method": "revTPSS", "program": "VASP 6.6.1", "notes": ["In our tests this functional took one or more elements, which it isn't run on, to energies that seem too low by over 0.1 eV per atom. A compound could do the same."], "values": {"formation energy": -2.355}, "minus_measured": {"formation energy": 0.263}, "volume_above_measured_percent": 1.0}, {"method": "r²SCAN", "program": "our DFT code", "values": {"formation energy": -2.547, "cohesive energy": 4.11}, "minus_measured": {"formation energy": 0.071, "cohesive energy": 0.08}, "volume_above_measured_percent": 2.0, "vCPU_hours": 0.081, "longest_run": "Our DFT code, r²SCAN relaxation (12 atoms, 24 k-points, 4 steps): 16 s on 4 vCPUs (AMD EPYC)"}, {"method": "r²SCAN", "program": "VASP 6.6.1", "values": {"formation energy": -2.549, "cohesive energy": 4.11}, "minus_measured": {"formation energy": 0.069, "cohesive energy": 0.08}, "volume_above_measured_percent": 1.9}, {"method": "r²SCAN", "program": "ABINIT 10.8.3", "values": {"formation energy": -2.528}, "minus_measured": {"formation energy": 0.09}, "volume_above_measured_percent": 2.8}, {"method": "r²SCAN+D3", "program": "our DFT code", "values": {"formation energy": -2.568}, "minus_measured": {"formation energy": 0.05}, "volume_above_measured_percent": -0.2, "vCPU_hours": 0.092, "longest_run": "Our DFT code, r²SCAN+D3 relaxation (12 atoms, 24 k-points, 5 steps): 26 s on 4 vCPUs (AMD EPYC)"}, {"method": "r²SCAN+D4", "program": "our DFT code", "values": {"formation energy": -2.558}, "minus_measured": {"formation energy": 0.06}, "volume_above_measured_percent": 0.5, "vCPU_hours": 0.086, "longest_run": "Our DFT code, r²SCAN+D4 relaxation (12 atoms, 24 k-points, 5 steps): 24 s on 4 vCPUs (AMD EPYC)"}, {"method": "r²SCAN+rVV10", "program": "our DFT code", "values": {"formation energy": -2.557, "cohesive energy": 4.29}, "minus_measured": {"formation energy": 0.061, "cohesive energy": 0.26}, "volume_above_measured_percent": -1.0, "vCPU_hours": 0.15, "longest_run": "Our DFT code, r²SCAN+rVV10 relaxation (12 atoms, 24 k-points, 6 steps): 44 s on 4 vCPUs (AMD EPYC)"}, {"method": "r²SCAN-L", "program": "VASP 6.6.1", "notes": ["In our tests this functional took one or more elements, which it isn't run on, to energies that seem too low by over 0.1 eV per atom. A compound could do the same."], "values": {"formation energy": -2.452}, "minus_measured": {"formation energy": 0.166}, "volume_above_measured_percent": 0.8}, {"method": "SCAN", "program": "VASP 6.6.1", "values": {"formation energy": -2.525}, "minus_measured": {"formation energy": 0.093}, "volume_above_measured_percent": 1.1}], "hybrid functionals": [{"method": "B3LYP", "program": "our DFT code", "values": {"formation energy": -2.517}, "minus_measured": {"formation energy": 0.101}, "volume_above_measured_percent": 9.8, "vCPU_hours": 0.62, "longest_run": "Our DFT code, B3LYP relaxation (12 atoms, 8 k-points, 6 steps): 92 s on 16 vCPUs (AMD EPYC)"}, {"method": "HSE06", "program": "our DFT code", "values": {"formation energy": -2.449}, "minus_measured": {"formation energy": 0.169}, "volume_above_measured_percent": 3.0, "vCPU_hours": 0.66, "longest_run": "Our DFT code, HSE06 relaxation (12 atoms, 8 k-points, 6 steps): 94 s on 16 vCPUs (AMD EPYC)"}, {"method": "HSE06", "program": "VASP 6.6.1", "values": {"formation energy": -2.45}, "minus_measured": {"formation energy": 0.168}, "volume_above_measured_percent": 3.1}, {"method": "HSE06+D3", "program": "our DFT code", "values": {"formation energy": -2.543}, "minus_measured": {"formation energy": 0.075}, "volume_above_measured_percent": -3.5, "vCPU_hours": 0.64, "longest_run": "Our DFT code, HSE06+D3 relaxation (12 atoms, 8 k-points, 3 steps): 64 s on 16 vCPUs (AMD EPYC)"}, {"method": "HSEsol", "program": "our DFT code", "values": {"formation energy": -2.472}, "minus_measured": {"formation energy": 0.146}, "volume_above_measured_percent": -2.6, "vCPU_hours": 0.66, "longest_run": "Our DFT code, HSEsol relaxation (12 atoms, 8 k-points, 4 steps): 69 s on 16 vCPUs (AMD EPYC)"}, {"method": "PBE0", "program": "our DFT code", "values": {"formation energy": -2.473}, "minus_measured": {"formation energy": 0.145}, "volume_above_measured_percent": 2.8, "vCPU_hours": 0.22, "longest_run": "Our DFT code, PBE0 relaxation (12 atoms, 8 k-points, 4 steps): 16 s on 16 vCPUs (AMD EPYC)"}, {"method": "r²SCAN0", "program": "our DFT code", "values": {"formation energy": -2.663}, "minus_measured": {"formation energy": -0.045}, "volume_above_measured_percent": 1.4, "vCPU_hours": 0.56, "longest_run": "Our DFT code, r²SCAN0 relaxation (12 atoms, 8 k-points, 3 steps): 58 s on 16 vCPUs (AMD EPYC)"}, {"method": "r²SCANh", "program": "our DFT code", "values": {"formation energy": -2.598}, "minus_measured": {"formation energy": 0.02}, "volume_above_measured_percent": 2.0, "vCPU_hours": 0.4, "longest_run": "Our DFT code, r²SCANh single point with band energies (12 atoms, 16 k-points, bands at 1 k-point): 37 s on 16 vCPUs (AMD EPYC)"}], "the RPA": [{"method": "RPA", "program": "VASP 6.6.1", "structure_from": "r²SCAN+rVV10", "uncertainty_of_the_calculation": {"formation energy": 0.03, "cohesive energy": 0.05}, "notes": ["The RPA's orbitals, r²SCAN's and not PBEsol's, were chosen here partly because they matched measured energies and volumes slightly better, in tests that may have included this crystal."], "values": {"formation energy": -2.57, "cohesive energy": 3.95}, "minus_measured": {"formation energy": 0.05, "cohesive energy": -0.08}}], "quantum Monte Carlo and coupled clusters": [{"method": "AFQMC", "program": "Our DFT code; VASP 6.6.1", "structure_from": "r²SCAN+rVV10", "uncertainty_of_the_calculation": {"cohesive energy": 0.12}, "notes": ["Our DFT code calculated the energy by auxiliary-field quantum Monte Carlo (AFQMC) for the structure that r²SCAN+rVV10 relaxed, in a supercell of 12 atoms at one k-point, with a basis made from PBEsol's orbitals. VASP carried it to the infinite crystal by the random-phase approximation (RPA) on Hartree–Fock orbitals."], "values": {"cohesive energy": 4.15}, "minus_measured": {"cohesive energy": 0.12}}, {"method": "diffusion Monte Carlo", "program": "QMCPACK 4.4.0; Quantum ESPRESSO 7.5", "structure_from": "r²SCAN+rVV10", "uncertainty_of_the_calculation": {"cohesive energy": 0.09}, "notes": ["Spin–orbit coupling, which is left out, lowers the free atoms by about 0.10 eV per atom, by measured or calculated levels, so the cohesive energy of BaBr₂ is too high by up to about that much, here and in a functional alike."], "values": {"cohesive energy": 4.22}, "minus_measured": {"cohesive energy": 0.19}}]}, "without_a_value": [{"methods": ["OFR2 in VASP"], "why": "Our set-up doesn't run it."}]}